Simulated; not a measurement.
{"formula": "Ba2SmInSe5", "space_group": "Cmc2_1", "property": "cell", "units": {"volume": "Å³ per atom", "a": "Å", "b": "Å", "c": "Å"}, "notes": ["The measured volume is a single paper's, mostly at room temperature, and other papers' can differ from it by 1 or 2%.", "A calculated cell leaves out zero-point and thermal expansion, unless its method names them.", "The starting structure is a measured one from the Crystallography Open Database, with 18 atoms in the primitive cell.", "Our PAW files hold the 4f electrons of Sm in the core, as those of a trivalent ion, so its 4f moments and levels are left out unless a method treats that shell by name.", "A method without structure_from relaxed the crystal itself. Its time sums all of its runs on this crystal, with any search of magnetic orders. A method with structure_from starts from that ground state, whose runs its time leaves out, and so does one with relaxed_again_from, which then relaxes the crystal by its own method. Runs on elements and free atoms, which many crystals share, are mostly left out too. Machines differ, so like runs' times can differ severalfold. K-points are counted before symmetry."], "measured": [{"quantity": "volume", "value": 29.67, "conditions": "at 153 K", "source": "Yin et al., Inorganic Chemistry, 2012; COD 4329520"}, {"quantity": "a", "value": 4.287, "conditions": "at 153 K", "source": "Yin et al., Inorganic Chemistry, 2012; COD 4329520"}, {"quantity": "b", "value": 18.805, "conditions": "at 153 K", "source": "Yin et al., Inorganic Chemistry, 2012; COD 4329520"}, {"quantity": "c", "value": 13.25, "conditions": "at 153 K", "source": "Yin et al., Inorganic Chemistry, 2012; COD 4329520"}], "calculated": {"the local density approximation": [{"method": "LDA", "program": "our DFT code", "values": {"volume": 28.21, "a": 4.233, "b": 18.455, "c": 12.998}, "minus_measured": {"volume": -1.46, "a": -0.054, "b": -0.35, "c": -0.252}, "volume_above_measured_percent": -4.9, "vCPU_hours": 0.85, "longest_run": "Our DFT code, LDA relaxation (18 atoms, 20 k-points, 8 steps): 4.3 min on 4 vCPUs (Intel Xeon)"}], "GGAs": [{"method": "AM05", "program": "VASP 6.6.1", "values": {"volume": 29.9, "a": 4.284, "b": 18.955, "c": 13.256}, "minus_measured": {"volume": 0.23, "a": -0.003, "b": 0.15, "c": 0.006}, "volume_above_measured_percent": 0.8}, {"method": "BLYP", "program": "our DFT code", "values": {"volume": 33.51, "a": 4.407, "b": 19.812, "c": 13.814}, "minus_measured": {"volume": 3.84, "a": 0.12, "b": 1.007, "c": 0.564}, "volume_above_measured_percent": 12.9, "vCPU_hours": 0.71, "longest_run": "Our DFT code, BLYP relaxation (18 atoms, 20 k-points, 9 steps): 2.4 min on 4 vCPUs (AMD EPYC)"}, {"method": "PBE", "program": "VASP 6.6.1", "values": {"volume": 31.24, "a": 4.334, "b": 19.266, "c": 13.469}, "minus_measured": {"volume": 1.57, "a": 0.047, "b": 0.461, "c": 0.219}, "volume_above_measured_percent": 5.3}, {"method": "PBE", "program": "our DFT code", "values": {"volume": 31.19, "a": 4.333, "b": 19.268, "c": 13.45}, "minus_measured": {"volume": 1.52, "a": 0.046, "b": 0.463, "c": 0.2}, "volume_above_measured_percent": 5.1, "vCPU_hours": 0.82, "longest_run": "Our DFT code, PBE relaxation (18 atoms, 20 k-points, 6 steps): 3.5 min on 4 vCPUs (Intel Xeon)"}, {"method": "PBEsol", "program": "our DFT code", "values": {"volume": 29.24, "a": 4.272, "b": 18.729, "c": 13.154}, "minus_measured": {"volume": -0.43, "a": -0.015, "b": -0.076, "c": -0.096}, "volume_above_measured_percent": -1.5, "vCPU_hours": 0.77, "longest_run": "Our DFT code, PBEsol relaxation (18 atoms, 20 k-points, 8 steps): 4.5 min on 4 vCPUs (Intel Xeon)"}, {"method": "PBEsol", "program": "VASP 6.6.1", "values": {"volume": 29.3, "a": 4.276, "b": 18.716, "c": 13.181}, "minus_measured": {"volume": -0.37, "a": -0.011, "b": -0.089, "c": -0.069}, "volume_above_measured_percent": -1.3}, {"method": "revPBE", "program": "our DFT code", "values": {"volume": 32.41, "a": 4.367, "b": 19.588, "c": 13.637}, "minus_measured": {"volume": 2.74, "a": 0.08, "b": 0.783, "c": 0.387}, "volume_above_measured_percent": 9.2, "vCPU_hours": 0.48, "longest_run": "Our DFT code, revPBE relaxation (18 atoms, 20 k-points, 7 steps): 1.9 min on 4 vCPUs (AMD EPYC)"}, {"method": "RPBE", "program": "our DFT code", "values": {"volume": 32.87, "a": 4.382, "b": 19.699, "c": 13.708}, "minus_measured": {"volume": 3.2, "a": 0.095, "b": 0.894, "c": 0.458}, "volume_above_measured_percent": 10.8, "vCPU_hours": 0.77, "longest_run": "Our DFT code, RPBE relaxation (18 atoms, 20 k-points, 7 steps): 2.0 min on 4 vCPUs (AMD EPYC)"}], "GGAs with dispersion forces": [{"method": "BEEF-vdW", "program": "VASP 6.6.1", "values": {"volume": 31.84, "a": 4.361, "b": 19.34, "c": 13.59}, "minus_measured": {"volume": 2.17, "a": 0.074, "b": 0.535, "c": 0.34}, "volume_above_measured_percent": 7.3}, {"method": "optB86b-vdW", "program": "VASP 6.6.1", "values": {"volume": 29.93, "a": 4.305, "b": 18.862, "c": 13.27}, "minus_measured": {"volume": 0.26, "a": 0.018, "b": 0.057, "c": 0.02}, "volume_above_measured_percent": 0.9}, {"method": "optB88-vdW", "program": "VASP 6.6.1", "values": {"volume": 30.52, "a": 4.324, "b": 19.013, "c": 13.362}, "minus_measured": {"volume": 0.85, "a": 0.037, "b": 0.208, "c": 0.112}, "volume_above_measured_percent": 2.8}, {"method": "PBE+D3", "program": "our DFT code", "values": {"volume": 29.61, "a": 4.289, "b": 18.781, "c": 13.233}, "minus_measured": {"volume": -0.06, "a": 0.002, "b": -0.024, "c": -0.017}, "volume_above_measured_percent": -0.2, "vCPU_hours": 1.0, "longest_run": "Our DFT code, PBE+D3 relaxation (18 atoms, 20 k-points, 8 steps): 4.5 min on 4 vCPUs (Intel Xeon)"}, {"method": "rev-vdW-DF2", "program": "VASP 6.6.1", "values": {"volume": 30.04, "a": 4.308, "b": 18.895, "c": 13.283}, "minus_measured": {"volume": 0.37, "a": 0.021, "b": 0.09, "c": 0.033}, "volume_above_measured_percent": 1.2}, {"method": "revPBE+D3", "program": "our DFT code", "values": {"volume": 29.31, "a": 4.279, "b": 18.667, "c": 13.212}, "minus_measured": {"volume": -0.36, "a": -0.008, "b": -0.138, "c": -0.038}, "volume_above_measured_percent": -1.2, "vCPU_hours": 0.46, "longest_run": "Our DFT code, revPBE+D3 relaxation (18 atoms, 20 k-points, 8 steps): 2.1 min on 4 vCPUs (AMD EPYC)"}, {"method": "rVV10", "program": "VASP 6.6.1", "values": {"volume": 31.16, "a": 4.356, "b": 19.151, "c": 13.446}, "minus_measured": {"volume": 1.49, "a": 0.069, "b": 0.346, "c": 0.196}, "volume_above_measured_percent": 5.0}, {"method": "vdW-DF-cx", "program": "VASP 6.6.1", "values": {"volume": 29.41, "a": 4.289, "b": 18.716, "c": 13.192}, "minus_measured": {"volume": -0.26, "a": 0.002, "b": -0.089, "c": -0.058}, "volume_above_measured_percent": -0.9}, {"method": "vdW-DF2", "program": "VASP 6.6.1", "values": {"volume": 33.5, "a": 4.435, "b": 19.728, "c": 13.782}, "minus_measured": {"volume": 3.83, "a": 0.148, "b": 0.923, "c": 0.532}, "volume_above_measured_percent": 12.9}, {"method": "vdW-DF3-opt2", "program": "VASP 6.6.1", "values": {"volume": 29.8, "a": 4.301, "b": 18.828, "c": 13.247}, "minus_measured": {"volume": 0.13, "a": 0.014, "b": 0.023, "c": -0.003}, "volume_above_measured_percent": 0.4}], "meta-GGAs": [{"method": "LAK", "program": "VASP 6.6.1", "values": {"volume": 32.15, "a": 4.371, "b": 19.411, "c": 13.642}, "minus_measured": {"volume": 2.48, "a": 0.084, "b": 0.606, "c": 0.392}, "volume_above_measured_percent": 8.4}, {"method": "MS2", "program": "VASP 6.6.1", "values": {"volume": 30.37, "a": 4.306, "b": 19.029, "c": 13.341}, "minus_measured": {"volume": 0.7, "a": 0.019, "b": 0.224, "c": 0.091}, "volume_above_measured_percent": 2.3}, {"method": "revTPSS", "program": "VASP 6.6.1", "values": {"volume": 30.29, "a": 4.317, "b": 18.97, "c": 13.314}, "minus_measured": {"volume": 0.62, "a": 0.03, "b": 0.165, "c": 0.064}, "volume_above_measured_percent": 2.1}, {"method": "r²SCAN", "program": "our DFT code", "values": {"volume": 30.83, "a": 4.32, "b": 19.126, "c": 13.432}, "minus_measured": {"volume": 1.16, "a": 0.033, "b": 0.321, "c": 0.182}, "volume_above_measured_percent": 3.9, "vCPU_hours": 0.61, "longest_run": "Our DFT code, r²SCAN single point with band energies (18 atoms, 20 k-points, bands at 54 k-points): 94 s on 16 vCPUs (Intel Xeon)"}, {"method": "r²SCAN", "program": "VASP 6.6.1", "values": {"volume": 30.88, "a": 4.323, "b": 19.123, "c": 13.45}, "minus_measured": {"volume": 1.21, "a": 0.036, "b": 0.318, "c": 0.2}, "volume_above_measured_percent": 4.1}, {"method": "r²SCAN+D3", "program": "our DFT code", "values": {"volume": 30.15, "a": 4.3, "b": 18.922, "c": 13.339}, "minus_measured": {"volume": 0.48, "a": 0.013, "b": 0.117, "c": 0.089}, "volume_above_measured_percent": 1.6, "vCPU_hours": 0.49, "longest_run": "Our DFT code, r²SCAN+D3 single point (18 atoms, 20 k-points, spin-polarised): 69 s on 4 vCPUs (Intel Xeon)"}, {"method": "r²SCAN+D4", "program": "our DFT code", "values": {"volume": 30.41, "a": 4.308, "b": 19.004, "c": 13.372}, "minus_measured": {"volume": 0.74, "a": 0.021, "b": 0.199, "c": 0.122}, "volume_above_measured_percent": 2.5, "vCPU_hours": 0.37, "longest_run": "Our DFT code, r²SCAN+D4 single point (18 atoms, 20 k-points, spin-polarised): 71 s on 4 vCPUs (Intel Xeon)"}, {"method": "r²SCAN+rVV10", "program": "our DFT code", "values": {"volume": 30.1, "a": 4.302, "b": 18.905, "c": 13.325}, "minus_measured": {"volume": 0.43, "a": 0.015, "b": 0.1, "c": 0.075}, "volume_above_measured_percent": 1.4, "vCPU_hours": 0.37, "longest_run": "Our DFT code, r²SCAN+rVV10 single point (18 atoms, 20 k-points, spin-polarised): 37 s on 4 vCPUs (AMD EPYC)"}, {"method": "SCAN", "program": "VASP 6.6.1", "values": {"volume": 30.65, "a": 4.313, "b": 19.075, "c": 13.412}, "minus_measured": {"volume": 0.98, "a": 0.026, "b": 0.27, "c": 0.162}, "volume_above_measured_percent": 3.3}], "hybrid functionals": [{"method": "B3LYP", "program": "our DFT code", "values": {"volume": 32.69, "a": 4.37, "b": 19.607, "c": 13.735}, "minus_measured": {"volume": 3.02, "a": 0.083, "b": 0.802, "c": 0.485}, "volume_above_measured_percent": 10.2, "vCPU_hours": 7.5, "longest_run": "Our DFT code, B3LYP relaxation (18 atoms, 10 k-points, 8 steps): 18 min on 16 vCPUs (Intel Xeon)"}, {"method": "HSE06", "program": "our DFT code", "values": {"volume": 30.78, "a": 4.309, "b": 19.131, "c": 13.442}, "minus_measured": {"volume": 1.11, "a": 0.022, "b": 0.326, "c": 0.192}, "volume_above_measured_percent": 3.7, "vCPU_hours": 2.9, "longest_run": "Our DFT code, HSE06 relaxation (18 atoms, 10 k-points, 4 steps): 6.8 min on 16 vCPUs (AMD EPYC)"}, {"method": "HSE06+D3", "program": "our DFT code", "values": {"volume": 28.73, "a": 4.251, "b": 18.521, "c": 13.14}, "minus_measured": {"volume": -0.94, "a": -0.036, "b": -0.284, "c": -0.11}, "volume_above_measured_percent": -3.2, "vCPU_hours": 5.6, "longest_run": "Our DFT code, HSE06+D3 relaxation (18 atoms, 10 k-points, 7 steps): 15 min on 16 vCPUs (Intel Xeon)"}, {"method": "HSEsol", "program": "our DFT code", "values": {"volume": 29.49, "a": 4.269, "b": 18.792, "c": 13.236}, "minus_measured": {"volume": -0.18, "a": -0.018, "b": -0.013, "c": -0.014}, "volume_above_measured_percent": -0.6, "vCPU_hours": 5.8, "longest_run": "Our DFT code, HSEsol relaxation (18 atoms, 10 k-points, 7 steps): 16 min on 16 vCPUs (Intel Xeon)"}, {"method": "PBE0", "program": "our DFT code", "values": {"volume": 30.74, "a": 4.307, "b": 19.123, "c": 13.436}, "minus_measured": {"volume": 1.07, "a": 0.02, "b": 0.318, "c": 0.186}, "volume_above_measured_percent": 3.6, "vCPU_hours": 3.7, "longest_run": "Our DFT code, PBE0 relaxation (18 atoms, 10 k-points, 4 steps): 7.2 min on 16 vCPUs (AMD EPYC)"}, {"method": "r²SCAN0", "program": "our DFT code", "values": {"volume": 30.67, "a": 4.307, "b": 19.086, "c": 13.433}, "minus_measured": {"volume": 1.0, "a": 0.02, "b": 0.281, "c": 0.183}, "volume_above_measured_percent": 3.4, "vCPU_hours": 4.5, "longest_run": "Our DFT code, r²SCAN0 relaxation (18 atoms, 10 k-points, 6 steps): 11 min on 16 vCPUs (AMD EPYC)"}, {"method": "r²SCANh", "program": "our DFT code", "values": {"volume": 30.76, "a": 4.313, "b": 19.105, "c": 13.439}, "minus_measured": {"volume": 1.09, "a": 0.026, "b": 0.3, "c": 0.189}, "volume_above_measured_percent": 3.7, "vCPU_hours": 3.7, "longest_run": "Our DFT code, r²SCANh relaxation (18 atoms, 10 k-points, 4 steps): 8.8 min on 16 vCPUs (Intel Xeon)"}]}, "without_a_value": [{"methods": ["HSE06 in VASP"], "why": "Our set-up doesn't run it."}, {"methods": ["r²SCAN in ABINIT"], "why": "Our set-up doesn't run it."}, {"methods": ["r²SCAN-L in VASP"], "why": "Our set-up doesn't run it."}, {"methods": ["OFR2 in VASP"], "why": "Our set-up doesn't run it."}]}